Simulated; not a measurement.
{"formula": "Zr5Pb3", "space_group": "P6_3/mcm", "property": "formation and cohesive energy", "units": {"formation energy": "eV per atom", "cohesive energy": "eV per atom"}, "notes": ["A measured enthalpy of formation is usually for about 298 K, and from the elements in their standard states. It includes zero-point motion and the heat that the compound and its elements take up from 0 K, which a calculated formation energy leaves out.", "The measured volume is a single paper's, mostly at room temperature, and other papers' can differ from it by 1 or 2%.", "The starting structure is a measured one from the Crystallography Open Database, with 16 atoms in the primitive cell.", "A method without structure_from relaxed the crystal itself. Its time sums all of its runs on this crystal, with any search of magnetic orders. A method with structure_from starts from that ground state, whose runs its time leaves out, and so does one with relaxed_again_from, which then relaxes the crystal by its own method. Runs on elements and free atoms, which many crystals share, are mostly left out too. Machines differ, so like runs' times can differ severalfold. K-points are counted before symmetry."], "notes_on_several_methods": [{"methods": ["r²SCAN", "r²SCAN, corrected for spin–orbit coupling"], "note": "Its formation energy is from ω-Zr (space group P6/mmm, lower in r²SCAN than its usual form) and fcc Pb (space group Fm-3m)."}], "measured": [{"quantity": "enthalpy of formation", "value": -0.524, "conditions": "give or take 0.032, by direct synthesis calorimetry, taken here to be of the form with space group P6_3/mcm", "source": "Meschel et al., Journal of Alloys and Compounds, 2015"}, {"quantity": "cohesive energy", "value": 5.16, "conditions": "as an enthalpy, which we made from the first enthalpy of formation above and the elements' measured enthalpies of atomisation at 298 K", "source": "for the elements, McBride et al., NASA Glenn Coefficients for Calculating Thermodynamic Properties of Individual Species, 2002; Cox et al., CODATA Key Values for Thermodynamics, 1989", "remark": "Vibrations, and the free atoms' spin–orbit coupling, usually put such a value below the cohesive energy that is calculated without them, most of all with light or with heavy elements."}], "calculated": {"learned potentials": [{"method": "MACE-MPA-0 (a learned potential that was trained on PBE), at its own relaxed structure and not DFT's", "program": "UPET 0.3.1; MACE 0.3.16; ASE 3.30", "values": {"formation energy": -0.259}, "minus_measured": {"formation energy": 0.265}, "vCPU_hours": 0.43, "longest_run": "The learned potentials MACE-MPA-0, PET-MAD, PET-OMat and PET-OMATPES, relaxation in each (33 atoms): 35 s on 4 vCPUs (AMD EPYC)", "time_is_shared_with": ["PET-MAD", "PET-OMATPES", "PET-OMat"]}, {"method": "PET-MAD (a learned potential that was trained on r²SCAN), at its own relaxed structure and not DFT's", "program": "UPET 0.3.1; MACE 0.3.16; ASE 3.30", "values": {"formation energy": -0.376}, "minus_measured": {"formation energy": 0.148}, "vCPU_hours": 0.43, "longest_run": "The learned potentials MACE-MPA-0, PET-MAD, PET-OMat and PET-OMATPES, relaxation in each (33 atoms): 35 s on 4 vCPUs (AMD EPYC)", "time_is_shared_with": ["PET-OMATPES", "PET-OMat", "MACE-MPA-0"]}, {"method": "PET-OMat (a learned potential that was trained on PBE), at its own relaxed structure and not DFT's", "program": "UPET 0.3.1; MACE 0.3.16; ASE 3.30", "values": {"formation energy": -0.262}, "minus_measured": {"formation energy": 0.262}, "vCPU_hours": 0.43, "longest_run": "The learned potentials MACE-MPA-0, PET-MAD, PET-OMat and PET-OMATPES, relaxation in each (33 atoms): 35 s on 4 vCPUs (AMD EPYC)", "time_is_shared_with": ["PET-MAD", "PET-OMATPES", "MACE-MPA-0"]}, {"method": "PET-OMATPES (a learned potential that was trained on r²SCAN), at its own relaxed structure and not DFT's", "program": "UPET 0.3.1; MACE 0.3.16; ASE 3.30", "values": {"formation energy": -0.378}, "minus_measured": {"formation energy": 0.146}, "vCPU_hours": 0.43, "longest_run": "The learned potentials MACE-MPA-0, PET-MAD, PET-OMat and PET-OMATPES, relaxation in each (33 atoms): 35 s on 4 vCPUs (AMD EPYC)", "time_is_shared_with": ["PET-MAD", "PET-OMat", "MACE-MPA-0"]}], "the local density approximation": [{"method": "LDA", "program": "our DFT code", "notes": ["Its PAW files were made for PBE, and in tests two programs' LDA formation energies typically differed by 0.01 eV per atom, and by 0.02 in oxides."], "values": {"formation energy": -0.35}, "minus_measured": {"formation energy": 0.174}, "volume_above_measured_percent": -2.9, "vCPU_hours": 0.2, "longest_run": "Our DFT code, LDA single point (16 atoms, 324 k-points): 25 s on 4 vCPUs (Intel Xeon)"}], "GGAs": [{"method": "BLYP", "program": "our DFT code", "values": {"formation energy": -0.159}, "minus_measured": {"formation energy": 0.365}, "volume_above_measured_percent": 8.3, "vCPU_hours": 0.53, "longest_run": "Our DFT code, BLYP single point (16 atoms, 96 k-points, spin-polarised, light settings): 47 s on 4 vCPUs (Intel Xeon)"}, {"method": "PBE", "program": "VASP 6.6.1", "values": {"formation energy": -0.254}, "minus_measured": {"formation energy": 0.27}, "volume_above_measured_percent": 3.5}, {"method": "PBE", "program": "our DFT code", "values": {"formation energy": -0.255}, "minus_measured": {"formation energy": 0.269}, "volume_above_measured_percent": 3.4, "vCPU_hours": 0.51, "longest_run": "Our DFT code, PBE single point (16 atoms, 96 k-points, spin-polarised, light settings): 50 s on 4 vCPUs (Intel Xeon)"}, {"method": "PBEsol", "program": "our DFT code", "values": {"formation energy": -0.33}, "minus_measured": {"formation energy": 0.194}, "volume_above_measured_percent": -0.5, "vCPU_hours": 0.58, "longest_run": "Our DFT code, PBEsol single point (16 atoms, 96 k-points, spin-polarised, light settings): 42 s on 4 vCPUs (Intel Xeon)"}, {"method": "PBEsol", "program": "VASP 6.6.1", "values": {"formation energy": -0.331}, "minus_measured": {"formation energy": 0.193}, "volume_above_measured_percent": -0.5}, {"method": "revPBE", "program": "our DFT code", "values": {"formation energy": -0.23}, "minus_measured": {"formation energy": 0.294}, "volume_above_measured_percent": 5.1, "vCPU_hours": 0.51, "longest_run": "Our DFT code, revPBE single point (16 atoms, 96 k-points, spin-polarised, light settings): 43 s on 4 vCPUs (Intel Xeon)"}, {"method": "RPBE", "program": "our DFT code", "values": {"formation energy": -0.221}, "minus_measured": {"formation energy": 0.303}, "volume_above_measured_percent": 5.7, "vCPU_hours": 0.56, "longest_run": "Our DFT code, RPBE single point (16 atoms, 96 k-points, spin-polarised, light settings): 52 s on 4 vCPUs (Intel Xeon)"}], "GGAs with dispersion forces": [{"method": "BEEF-vdW", "program": "VASP 6.6.1", "values": {"formation energy": -0.18}, "minus_measured": {"formation energy": 0.344}, "volume_above_measured_percent": 4.3}, {"method": "optB86b-vdW", "program": "VASP 6.6.1", "values": {"formation energy": -0.288}, "minus_measured": {"formation energy": 0.236}, "volume_above_measured_percent": 1.1}, {"method": "optB88-vdW", "program": "VASP 6.6.1", "values": {"formation energy": -0.251}, "minus_measured": {"formation energy": 0.273}, "volume_above_measured_percent": 2.8}, {"method": "PBE+D3", "program": "our DFT code", "values": {"formation energy": -0.299}, "minus_measured": {"formation energy": 0.225}, "volume_above_measured_percent": -0.3, "vCPU_hours": 0.66, "longest_run": "Our DFT code, PBE+D3 single point (16 atoms, 96 k-points, spin-polarised, light settings): 49 s on 4 vCPUs (Intel Xeon)"}, {"method": "rev-vdW-DF2", "program": "VASP 6.6.1", "values": {"formation energy": -0.278}, "minus_measured": {"formation energy": 0.246}, "volume_above_measured_percent": 1.5}, {"method": "revPBE+D3", "program": "our DFT code", "values": {"formation energy": -0.312}, "minus_measured": {"formation energy": 0.212}, "volume_above_measured_percent": -1.7, "vCPU_hours": 0.49, "longest_run": "Our DFT code, revPBE+D3 single point (16 atoms, 96 k-points, spin-polarised, light settings): 31 s on 4 vCPUs (Intel Xeon)"}, {"method": "rVV10", "program": "VASP 6.6.1", "values": {"formation energy": -0.18}, "minus_measured": {"formation energy": 0.344}, "volume_above_measured_percent": 5.4}, {"method": "vdW-DF-cx", "program": "VASP 6.6.1", "values": {"formation energy": -0.317}, "minus_measured": {"formation energy": 0.207}, "volume_above_measured_percent": -0.1}, {"method": "vdW-DF2", "program": "VASP 6.6.1", "values": {"formation energy": -0.057}, "minus_measured": {"formation energy": 0.467}, "volume_above_measured_percent": 10.9}, {"method": "vdW-DF3-opt2", "program": "VASP 6.6.1", "values": {"formation energy": -0.283}, "minus_measured": {"formation energy": 0.241}, "volume_above_measured_percent": 1.1}, {"method": "BEEF-vdW, with its ensemble's spread", "program": "VASP 6.6.1", "relaxed_again_from": "r²SCAN", "uncertainty_of_the_calculation": {"formation energy": 0.18}, "values": {"formation energy": -0.18}, "minus_measured": {"formation energy": 0.344}}], "meta-GGAs": [{"method": "LAK", "program": "VASP 6.6.1", "values": {"formation energy": -0.25}, "minus_measured": {"formation energy": 0.274}, "volume_above_measured_percent": 7.4}, {"method": "MS2", "program": "VASP 6.6.1", "values": {"formation energy": -0.405}, "minus_measured": {"formation energy": 0.119}, "volume_above_measured_percent": 0.6}, {"method": "revTPSS", "program": "VASP 6.6.1", "notes": ["In our tests this functional took one or more elements, which it isn't run on, to energies that seem too low by over 0.1 eV per atom. A compound could do the same."], "values": {"formation energy": -0.346}, "minus_measured": {"formation energy": 0.178}, "volume_above_measured_percent": 0.4}, {"method": "r²SCAN", "program": "our DFT code", "values": {"formation energy": -0.376, "cohesive energy": 4.99}, "minus_measured": {"formation energy": 0.148, "cohesive energy": -0.17}, "volume_above_measured_percent": 2.5, "vCPU_hours": 1.0, "longest_run": "Our DFT code, r²SCAN single point (16 atoms, 96 k-points, spin-polarised, light settings): 67 s on 4 vCPUs (Intel Xeon)"}, {"method": "r²SCAN", "program": "VASP 6.6.1", "values": {"formation energy": -0.377, "cohesive energy": 4.98}, "minus_measured": {"formation energy": 0.147, "cohesive energy": -0.18}, "volume_above_measured_percent": 2.5}, {"method": "r²SCAN", "program": "ABINIT 10.8.3", "values": {"formation energy": -0.365}, "minus_measured": {"formation energy": 0.159}, "volume_above_measured_percent": 2.6}, {"method": "r²SCAN+D3", "program": "our DFT code", "values": {"formation energy": -0.395}, "minus_measured": {"formation energy": 0.129}, "volume_above_measured_percent": 0.8, "vCPU_hours": 0.8, "longest_run": "Our DFT code, r²SCAN+D3 single point (16 atoms, 96 k-points, spin-polarised, light settings): 60 s on 4 vCPUs (Intel Xeon)"}, {"method": "r²SCAN+D4", "program": "our DFT code", "values": {"formation energy": -0.382}, "minus_measured": {"formation energy": 0.142}, "volume_above_measured_percent": 1.9, "vCPU_hours": 0.76, "longest_run": "Our DFT code, r²SCAN+D4 single point (16 atoms, 96 k-points, spin-polarised, light settings): 67 s on 4 vCPUs (Intel Xeon)"}, {"method": "r²SCAN+rVV10", "program": "our DFT code", "notes": ["Its formation energy is from ω-Zr (space group P6/mmm, lower in r²SCAN+rVV10 than its usual form) and fcc Pb (space group Fm-3m)."], "values": {"formation energy": -0.399, "cohesive energy": 5.3}, "minus_measured": {"formation energy": 0.125, "cohesive energy": 0.14}, "volume_above_measured_percent": 1.3, "vCPU_hours": 1.1, "longest_run": "Our DFT code, r²SCAN+rVV10 single point (16 atoms, 96 k-points, spin-polarised, light settings): 50 s on 16 vCPUs (Intel Xeon)"}, {"method": "r²SCAN-L", "program": "VASP 6.6.1", "notes": ["In our tests this functional took one or more elements, which it isn't run on, to energies that seem too low by over 0.1 eV per atom. A compound could do the same."], "values": {"formation energy": -0.265}, "minus_measured": {"formation energy": 0.259}, "volume_above_measured_percent": 3.0}, {"method": "SCAN", "program": "VASP 6.6.1", "values": {"formation energy": -0.504}, "minus_measured": {"formation energy": 0.02}, "volume_above_measured_percent": 1.5}, {"method": "r²SCAN+rVV10, corrected for spin–orbit coupling", "program": "our DFT code", "structure_from": "r²SCAN+rVV10", "spin_orbit_shift_from": {"formation energy": "r²SCAN+rVV10+SOC in our DFT code", "cohesive energy": "r²SCAN+rVV10+SOC in our DFT code"}, "notes": ["Its formation energy is from ω-Zr (space group P6/mmm, lower in r²SCAN+rVV10 than its usual form) and fcc Pb (space group Fm-3m)."], "values": {"formation energy": -0.414}, "minus_measured": {"formation energy": 0.11}, "vCPU_hours": 0.11, "longest_run": "Our DFT code, r²SCAN+rVV10+SOC single point with density of states (16 atoms, 80 k-points, 640-point k-mesh for the density of states): 25 s on 16 vCPUs (AMD EPYC)"}, {"method": "r²SCAN, corrected for spin–orbit coupling", "program": "our DFT code", "structure_from": "r²SCAN", "spin_orbit_shift_from": {"formation energy": "r²SCAN+SOC in our DFT code", "cohesive energy": "r²SCAN+SOC in our DFT code"}, "values": {"formation energy": -0.39}, "minus_measured": {"formation energy": 0.134}, "vCPU_hours": 0.14, "longest_run": "Our DFT code, r²SCAN+SOC single point with density of states (16 atoms, 80 k-points, 640-point k-mesh for the density of states): 31 s on 16 vCPUs (AMD EPYC)"}], "hybrid functionals": [{"method": "B3LYP", "program": "our DFT code", "values": {"formation energy": -0.294}, "minus_measured": {"formation energy": 0.23}, "volume_above_measured_percent": 5.1, "vCPU_hours": 2.6, "longest_run": "Our DFT code, B3LYP relaxation (16 atoms, 45 k-points, 5 steps): 6.7 min on 16 vCPUs (AMD EPYC)"}, {"method": "HSE06", "program": "our DFT code", "values": {"formation energy": -0.397}, "minus_measured": {"formation energy": 0.127}, "volume_above_measured_percent": 1.3, "vCPU_hours": 2.4, "longest_run": "Our DFT code, HSE06 relaxation (16 atoms, 45 k-points, 4 steps): 5.0 min on 16 vCPUs (AMD EPYC)"}, {"method": "HSE06", "program": "VASP 6.6.1", "values": {"formation energy": -0.392}, "minus_measured": {"formation energy": 0.132}, "volume_above_measured_percent": 0.9}, {"method": "HSE06+D3", "program": "our DFT code", "values": {"formation energy": -0.464}, "minus_measured": {"formation energy": 0.06}, "volume_above_measured_percent": -4.0, "vCPU_hours": 2.7, "longest_run": "Our DFT code, HSE06+D3 relaxation (16 atoms, 45 k-points, 6 steps): 6.1 min on 16 vCPUs (AMD EPYC)"}, {"method": "HSEsol", "program": "our DFT code", "values": {"formation energy": -0.439}, "minus_measured": {"formation energy": 0.085}, "volume_above_measured_percent": -1.2, "vCPU_hours": 2.3, "longest_run": "Our DFT code, HSEsol relaxation (16 atoms, 45 k-points, 5 steps): 5.3 min on 16 vCPUs (AMD EPYC)"}, {"method": "PBE0", "program": "our DFT code", "values": {"formation energy": -0.411}, "minus_measured": {"formation energy": 0.113}, "volume_above_measured_percent": 1.2, "vCPU_hours": 2.4, "longest_run": "Our DFT code, PBE0 relaxation (16 atoms, 45 k-points, 4 steps): 5.9 min on 16 vCPUs (AMD EPYC)"}, {"method": "r²SCAN0", "program": "our DFT code", "values": {"formation energy": -0.491}, "minus_measured": {"formation energy": 0.033}, "volume_above_measured_percent": 0.9, "vCPU_hours": 2.8, "longest_run": "Our DFT code, r²SCAN0 relaxation (16 atoms, 45 k-points, 5 steps): 7.4 min on 16 vCPUs (AMD EPYC)"}, {"method": "r²SCANh", "program": "our DFT code", "values": {"formation energy": -0.424}, "minus_measured": {"formation energy": 0.1}, "volume_above_measured_percent": 1.8, "vCPU_hours": 2.6, "longest_run": "Our DFT code, r²SCANh relaxation (16 atoms, 45 k-points, 4 steps): 6.5 min on 16 vCPUs (AMD EPYC)"}, {"method": "HSE06, corrected for spin–orbit coupling", "program": "our DFT code", "structure_from": "HSE06", "spin_orbit_shift_from": {"formation energy": "r²SCAN+SOC in our DFT code"}, "values": {"formation energy": -0.411}, "minus_measured": {"formation energy": 0.113}, "vCPU_hours": 0.16, "longest_run": "Our DFT code, r²SCAN+SOC single point with density of states (16 atoms, 80 k-points, 640-point k-mesh for the density of states): 35 s on 16 vCPUs (AMD EPYC)"}]}, "without_a_value": [{"methods": ["AM05 in VASP", "OFR2 in VASP"], "why": "It gave no result. The electrons did not reach self-consistency."}, {"methods": ["AFQMC on cohesion, on r²SCAN in our DFT code"], "why": "Our set-up doesn't run it: As it's set up here, AFQMC walks closed shells at one k-point, so it takes only an insulator without moments, and this crystal isn't one."}, {"methods": ["diffusion Monte Carlo on cohesion, on r²SCAN in our DFT code"], "why": "Our set-up doesn't run it: As it's set up here, diffusion Monte Carlo takes only an insulator without moments, and this crystal isn't one."}, {"methods": ["the RPA on formation and cohesion, on r²SCAN in our DFT code"], "why": "It gave no result. It was stopped before it finished."}]}